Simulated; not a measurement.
{"formula": "VCl3", "space_group": "R-3", "property": "formation and cohesive energy", "units": {"formation energy": "eV per atom", "cohesive energy": "eV per atom"}, "notes": ["A measured enthalpy of formation is usually for about 298 K, and from the elements in their standard states. It includes zero-point motion and the heat that the compound and its elements take up from 0 K, which a calculated formation energy leaves out.", "The measured volume is a single paper's, mostly at room temperature, and other papers' can differ from it by 1 or 2%.", "The starting structure is a measured one from the Crystallography Open Database, with 8 atoms in the primitive cell.", "The ground states with a U are in r²SCAN+U+rVV10 (U = 1 eV on V) and PBE+U (U = 2.4 eV on V).", "Each ground state has the lowest of a few collinear magnetic orders, which needn't be the real crystal's.", "A method without structure_from relaxed the crystal itself. Its time sums all of its runs on this crystal, with any search of magnetic orders. A method with structure_from starts from that ground state, whose runs its time leaves out, and so does one with relaxed_again_from, which then relaxes the crystal by its own method. Runs on elements and free atoms, which many crystals share, are mostly left out too. Machines differ, so like runs' times can differ severalfold. K-points are counted before symmetry."], "notes_on_several_methods": [{"methods": ["LDA", "BLYP", "PBE", "PBEsol", "revPBE", "RPBE", "BEEF-vdW", "optB86b-vdW", "optB88-vdW", "PBE+D3", "rev-vdW-DF2", "revPBE+D3", "rVV10", "vdW-DF-cx", "vdW-DF3-opt2"], "note": "The ground state's runs didn't search the filling of the open d or f shell, so a state of lower energy, perhaps with a gap, may have been missed."}], "caution": "Some of these results are doubtful; see the notes after them.", "measured": [{"quantity": "enthalpy of formation", "value": -1.505, "conditions": "at 298 K, taken here to be of the form with space group R-3", "source": "quoted by Wikipedia"}, {"quantity": "cohesive energy", "value": 3.79, "conditions": "as an enthalpy, which we made from the first enthalpy of formation above and the elements' measured enthalpies of atomisation at 298 K", "source": "for the elements, McBride et al., NASA Glenn Coefficients for Calculating Thermodynamic Properties of Individual Species, 2002; Cox et al., CODATA Key Values for Thermodynamics, 1989", "remark": "Vibrations, and the free atoms' spin–orbit coupling, usually put such a value below the cohesive energy that is calculated without them, most of all with light or with heavy elements."}], "calculated": {"learned potentials": [{"method": "MACE-MPA-0 (a learned potential that was trained on PBE), at its own relaxed structure and not DFT's", "program": "UPET 0.3.1; MACE 0.3.16; ASE 3.30", "values": {"formation energy": -1.236}, "minus_measured": {"formation energy": 0.269}, "vCPU_hours": 0.7, "longest_run": "The learned potentials MACE-MPA-0, PET-MAD, PET-OMat and PET-OMATPES, relaxation in each (20 atoms): 90 s on 4 vCPUs (AMD EPYC)", "time_is_shared_with": ["PET-OMATPES", "PET-OMat"]}, {"method": "PET-OMat (a learned potential that was trained on PBE), at its own relaxed structure and not DFT's", "program": "UPET 0.3.1; MACE 0.3.16; ASE 3.30", "values": {"formation energy": -1.248}, "minus_measured": {"formation energy": 0.257}, "vCPU_hours": 0.7, "longest_run": "The learned potentials MACE-MPA-0, PET-MAD, PET-OMat and PET-OMATPES, relaxation in each (20 atoms): 90 s on 4 vCPUs (AMD EPYC)", "time_is_shared_with": ["PET-OMATPES", "MACE-MPA-0"]}, {"method": "PET-OMATPES (a learned potential that was trained on r²SCAN), at its own relaxed structure and not DFT's", "program": "UPET 0.3.1; MACE 0.3.16; ASE 3.30", "qualified_as": {"formation energy": "in space group P-1"}, "values": {"formation energy": -1.612}, "minus_measured": {"formation energy": -0.107}, "vCPU_hours": 0.7, "longest_run": "The learned potentials MACE-MPA-0, PET-MAD, PET-OMat and PET-OMATPES, relaxation in each (20 atoms): 90 s on 4 vCPUs (AMD EPYC)", "time_is_shared_with": ["PET-OMat", "MACE-MPA-0"]}], "the local density approximation": [{"method": "LDA", "program": "our DFT code", "notes": ["Its PAW files were made for PBE, and in tests two programs' LDA formation energies typically differed by 0.01 eV per atom, and by 0.02 in oxides."], "values": {"formation energy": -1.439}, "minus_measured": {"formation energy": 0.066}, "volume_above_measured_percent": -10.6, "magnetic_order": "ferromagnetic", "vCPU_hours": 1.6, "longest_run": "Our DFT code, LDA relaxation (32 atoms, 216 k-points, spin-polarised, 2 steps): 1.9 min on 16 vCPUs (Intel Xeon)"}], "GGAs": [{"method": "BLYP", "program": "our DFT code", "caution": "Some of these results are doubtful; see the notes after them.", "values": {"formation energy": -1.349}, "minus_measured": {"formation energy": 0.156}, "volume_above_measured_percent": 106.7, "magnetic_order": "ferromagnetic, undecided", "vCPU_hours": 1.2, "longest_run": "Our DFT code, BLYP relaxation (16 atoms, 30 k-points, spin-polarised, 15 steps): 54 s on 16 vCPUs (Intel Xeon)"}, {"method": "PBE", "program": "VASP 6.6.1", "caution": "Some of these results are doubtful; see the notes after them.", "values": {"formation energy": -1.293}, "minus_measured": {"formation energy": 0.212}, "volume_above_measured_percent": 25.3, "magnetic_order": "ferromagnetic, undecided"}, {"method": "PBE", "program": "our DFT code", "caution": "Some of these results are doubtful; see the notes after them.", "values": {"formation energy": -1.301}, "minus_measured": {"formation energy": 0.204}, "volume_above_measured_percent": 25.2, "magnetic_order": "ferromagnetic, undecided", "vCPU_hours": 0.68, "longest_run": "Our DFT code, PBE relaxation (8 atoms, 98 k-points, spin-polarised, 10 steps): 19 s on 4 vCPUs (Intel Xeon)"}, {"method": "PBEsol", "program": "our DFT code", "values": {"formation energy": -1.312}, "minus_measured": {"formation energy": 0.193}, "volume_above_measured_percent": 2.0, "magnetic_order": "ferromagnetic, undecided", "vCPU_hours": 0.85, "longest_run": "Our DFT code, PBEsol relaxation (16 atoms, 324 k-points, spin-polarised, 6 steps): 33 s on 16 vCPUs (AMD EPYC)"}, {"method": "PBEsol", "program": "VASP 6.6.1", "values": {"formation energy": -1.305}, "minus_measured": {"formation energy": 0.2}, "volume_above_measured_percent": 1.9, "magnetic_order": "ferromagnetic, undecided"}, {"method": "revPBE", "program": "our DFT code", "caution": "Some of these results are doubtful; see the notes after them.", "values": {"formation energy": -1.234}, "minus_measured": {"formation energy": 0.271}, "volume_above_measured_percent": 52.3, "magnetic_order": "ferromagnetic, undecided", "vCPU_hours": 1.4, "longest_run": "Our DFT code, revPBE relaxation (32 atoms, 3×3×3 k-mesh, spin-polarised, 8 steps): 82 s on 16 vCPUs (Intel Xeon)"}, {"method": "RPBE", "program": "our DFT code", "caution": "Some of these results are doubtful; see the notes after them.", "values": {"formation energy": -1.25}, "minus_measured": {"formation energy": 0.255}, "volume_above_measured_percent": 39.1, "magnetic_order": "ferromagnetic, undecided", "vCPU_hours": 1.7, "longest_run": "Our DFT code, RPBE relaxation (32 atoms, 3×3×3 k-mesh, spin-polarised, 12 steps): 2.7 min on 16 vCPUs (Intel Xeon)"}], "GGAs with dispersion forces": [{"method": "BEEF-vdW", "program": "VASP 6.6.1", "values": {"formation energy": -1.405}, "minus_measured": {"formation energy": 0.1}, "volume_above_measured_percent": 14.1, "magnetic_order": "ferromagnetic, undecided"}, {"method": "optB86b-vdW", "program": "VASP 6.6.1", "values": {"formation energy": -1.465}, "minus_measured": {"formation energy": 0.04}, "volume_above_measured_percent": -3.0, "magnetic_order": "ferromagnetic, undecided"}, {"method": "optB88-vdW", "program": "VASP 6.6.1", "values": {"formation energy": -1.515}, "minus_measured": {"formation energy": -0.01}, "volume_above_measured_percent": -1.9, "magnetic_order": "ferromagnetic, undecided"}, {"method": "PBE+D3", "program": "our DFT code", "values": {"formation energy": -1.338}, "minus_measured": {"formation energy": 0.167}, "volume_above_measured_percent": -2.6, "magnetic_order": "ferromagnetic", "vCPU_hours": 1.4, "longest_run": "Our DFT code, PBE+D3 relaxation (32 atoms, 216 k-points, spin-polarised, 2 steps): 71 s on 16 vCPUs (AMD EPYC)"}, {"method": "rev-vdW-DF2", "program": "VASP 6.6.1", "values": {"formation energy": -1.426}, "minus_measured": {"formation energy": 0.079}, "volume_above_measured_percent": -2.6, "magnetic_order": "ferromagnetic, undecided"}, {"method": "revPBE+D3", "program": "our DFT code", "values": {"formation energy": -1.297}, "minus_measured": {"formation energy": 0.208}, "volume_above_measured_percent": -5.1, "magnetic_order": "ferromagnetic", "vCPU_hours": 1.5, "longest_run": "Our DFT code, revPBE+D3 relaxation (32 atoms, 72 k-points, spin-polarised, 10 steps): 57 s on 16 vCPUs (AMD EPYC)"}, {"method": "rVV10", "program": "VASP 6.6.1", "values": {"formation energy": -1.46}, "minus_measured": {"formation energy": 0.045}, "volume_above_measured_percent": -1.6, "magnetic_order": "ferromagnetic, undecided"}, {"method": "vdW-DF-cx", "program": "VASP 6.6.1", "values": {"formation energy": -1.413}, "minus_measured": {"formation energy": 0.092}, "volume_above_measured_percent": -2.4, "magnetic_order": "ferromagnetic, undecided"}, {"method": "vdW-DF2", "program": "VASP 6.6.1", "values": {"formation energy": -1.542}, "minus_measured": {"formation energy": -0.037}, "volume_above_measured_percent": 7.3, "magnetic_order": "ferromagnetic, undecided"}, {"method": "vdW-DF3-opt2", "program": "VASP 6.6.1", "values": {"formation energy": -1.454}, "minus_measured": {"formation energy": 0.051}, "volume_above_measured_percent": -4.3, "magnetic_order": "ferromagnetic"}, {"method": "BEEF-vdW, with its ensemble's spread", "program": "VASP 6.6.1", "relaxed_again_from": "r²SCAN+U+rVV10", "magnetic_order_of_its_ground_state": "antiferromagnetic", "uncertainty_of_the_calculation": {"formation energy": 0.22}, "values": {"formation energy": -1.404}, "minus_measured": {"formation energy": 0.101}, "notes_on_the_results": {"notes": ["Its relaxed structure has space group P-1."]}}], "meta-GGAs": [{"method": "LAK", "program": "VASP 6.6.1", "values": {"formation energy": -1.759}, "minus_measured": {"formation energy": -0.254}, "volume_above_measured_percent": 3.0, "magnetic_order": "ferromagnetic, undecided", "notes_on_the_results": {"notes": ["Its formation energy is from bcc V (space group Im-3m, antiferromagnetic in LAK, unlike the real metal) and Cl₂ molecules."]}}, {"method": "MS2", "program": "VASP 6.6.1", "values": {"formation energy": -1.549}, "minus_measured": {"formation energy": -0.044}, "volume_above_measured_percent": 9.5, "magnetic_order": "ferromagnetic, undecided"}, {"method": "revTPSS", "program": "VASP 6.6.1", "notes": ["In our tests this functional took one or more elements, which it isn't run on, to energies that seem too low by over 0.1 eV per atom. A compound could do the same."], "caution": "Some of these results are doubtful; see the notes after them.", "values": {"formation energy": -1.313}, "minus_measured": {"formation energy": 0.192}, "volume_above_measured_percent": 33.4, "magnetic_order": "ferromagnetic, undecided"}, {"method": "r²SCAN", "program": "our DFT code", "values": {"formation energy": -1.637, "cohesive energy": 3.78}, "minus_measured": {"formation energy": -0.132, "cohesive energy": -0.01}, "volume_above_measured_percent": 8.3, "magnetic_order": "antiferromagnetic", "vCPU_hours": 5.2, "longest_run": "Our DFT code, r²SCAN relaxation (32 atoms, 30 k-points, spin-polarised, 14 steps): 2.7 min on 16 vCPUs (Intel Xeon)"}, {"method": "r²SCAN", "program": "VASP 6.6.1", "values": {"formation energy": -1.638, "cohesive energy": 3.76}, "minus_measured": {"formation energy": -0.133, "cohesive energy": -0.03}, "volume_above_measured_percent": 8.3, "magnetic_order": "ferromagnetic, undecided"}, {"method": "r²SCAN", "program": "ABINIT 10.8.3", "values": {"formation energy": -1.628}, "minus_measured": {"formation energy": -0.123}, "volume_above_measured_percent": 9.2, "magnetic_order": "antiferromagnetic"}, {"method": "r²SCAN+D3", "program": "our DFT code", "values": {"formation energy": -1.661}, "minus_measured": {"formation energy": -0.156}, "volume_above_measured_percent": 2.1, "magnetic_order": "antiferromagnetic", "vCPU_hours": 2.5, "longest_run": "Our DFT code, r²SCAN+D3 relaxation (32 atoms, 30 k-points, spin-polarised, 11 steps): 61 s on 16 vCPUs (AMD EPYC)"}, {"method": "r²SCAN+D4", "program": "our DFT code", "values": {"formation energy": -1.686}, "minus_measured": {"formation energy": -0.181}, "volume_above_measured_percent": 3.8, "magnetic_order": "antiferromagnetic", "vCPU_hours": 2.9, "longest_run": "Our DFT code, r²SCAN+D4 relaxation (32 atoms, 30 k-points, spin-polarised, 11 steps): 90 s on 16 vCPUs (AMD EPYC)"}, {"method": "r²SCAN+rVV10", "program": "our DFT code", "values": {"formation energy": -1.697, "cohesive energy": 3.91}, "minus_measured": {"formation energy": -0.192, "cohesive energy": 0.12}, "volume_above_measured_percent": 1.4, "magnetic_order": "antiferromagnetic", "vCPU_hours": 3.3, "longest_run": "Our DFT code, r²SCAN+rVV10 relaxation (8 atoms, 6×6×6 k-mesh, spin-polarised, 4 steps): 67 s on 16 vCPUs (AMD EPYC)"}, {"method": "r²SCAN-L", "program": "VASP 6.6.1", "notes": ["In our tests this functional took one or more elements, which it isn't run on, to energies that seem too low by over 0.1 eV per atom. A compound could do the same."], "values": {"formation energy": -1.54}, "minus_measured": {"formation energy": -0.035}, "volume_above_measured_percent": 3.2, "magnetic_order": "ferromagnetic, undecided"}, {"method": "SCAN", "program": "VASP 6.6.1", "values": {"formation energy": -1.674}, "minus_measured": {"formation energy": -0.169}, "volume_above_measured_percent": 6.1, "magnetic_order": "antiferromagnetic", "notes_on_the_results": {"notes": ["Its formation energy is from bcc V (space group Im-3m, ferromagnetic in SCAN, unlike the real metal) and Cl₂ molecules."]}}], "functionals with a Hubbard U": [{"method": "PBE+U", "program": "our DFT code", "is_fitted_to_such_measurements": true, "notes": ["The reference energies of O₂, F₂, Cl₂ and each metal with a U, and most values of U, were fitted to measured formation enthalpies, which may have included this crystal's."], "caution": "Some of these results are doubtful; see the notes after them.", "values": {"formation energy": -1.496}, "minus_measured": {"formation energy": 0.009}, "volume_above_measured_percent": 26.0, "magnetic_order": "ferromagnetic, undecided", "vCPU_hours": 2.5, "longest_run": "Our DFT code, PBE+U relaxation (8 atoms, 4×4×4 k-mesh, spin-polarised, 31 steps): 7.8 min on 4 vCPUs (Intel Xeon)", "notes_on_the_results": {"notes": ["Its relaxed structure has space group P-1."]}}, {"method": "r²SCAN+U+rVV10", "program": "our DFT code", "is_fitted_to_such_measurements": true, "notes": ["The reference energies of O₂, F₂, Cl₂ and each metal with a U, and most values of U, were fitted to measured formation enthalpies, which may have included this crystal's."], "values": {"formation energy": -1.499}, "minus_measured": {"formation energy": 0.006}, "volume_above_measured_percent": 2.1, "magnetic_order": "antiferromagnetic", "vCPU_hours": 2.9, "longest_run": "Our DFT code, r²SCAN+U+rVV10 search for the lowest filling of the orbitals (8 atoms, 3×3×3 k-mesh, spin-polarised, light settings): 2.5 min on 4 vCPUs (Intel Xeon)", "notes_on_the_results": {"notes": ["Its relaxed structure has space group P-1."]}}], "hybrid functionals": [{"method": "HSE06", "program": "our DFT code", "caution": "Some of these results are doubtful; see the notes after them.", "values": {"formation energy": -1.696}, "minus_measured": {"formation energy": -0.191}, "volume_above_measured_percent": 21.8, "magnetic_order": "ferromagnetic, undecided", "vCPU_hours": 19, "longest_run": "Our DFT code, HSE06 single point (16 atoms, 32 k-points, spin-polarised): 8.1 min on 32 vCPUs (Intel Xeon)", "notes_on_the_results": {"notes": ["Its formation energy is from bcc V (space group Im-3m, ferromagnetic in the lowest state that our search found in HSE06, unlike the real metal; the moments lower it by about 35 meV per atom) and Cl₂ molecules."]}}, {"method": "HSE06+D3", "program": "our DFT code", "values": {"formation energy": -1.696}, "minus_measured": {"formation energy": -0.191}, "volume_above_measured_percent": -0.3, "magnetic_order": "ferromagnetic", "vCPU_hours": 14, "longest_run": "Our DFT code, HSE06+D3 single point (16 atoms, 32 k-points, spin-polarised): 7.0 min on 32 vCPUs (Intel Xeon)", "notes_on_the_results": {"notes": ["Its formation energy is from bcc V (space group Im-3m, ferromagnetic in the lowest state that our search found in HSE06+D3, unlike the real metal; the moments lower it by about 35 meV per atom) and Cl₂ molecules."]}}, {"method": "HSEsol", "program": "our DFT code", "values": {"formation energy": -1.689}, "minus_measured": {"formation energy": -0.184}, "volume_above_measured_percent": 10.6, "magnetic_order": "ferromagnetic", "vCPU_hours": 113, "longest_run": "Our DFT code, HSEsol relaxation (16 atoms, 32 k-points, spin-polarised, 9 steps): 81 min on 32 vCPUs (Intel Xeon)", "notes_on_the_results": {"notes": ["Its formation energy is from bcc V (space group Im-3m, ferromagnetic in the lowest state that our search found in HSEsol, unlike the real metal) and Cl₂ molecules."]}}, {"method": "r²SCAN0", "program": "our DFT code", "values": {"formation energy": -1.951}, "minus_measured": {"formation energy": -0.446}, "volume_above_measured_percent": 9.1, "magnetic_order": "ferromagnetic", "vCPU_hours": 27, "longest_run": "Our DFT code, r²SCAN0 single point (16 atoms, 32 k-points, spin-polarised): 15 min on 32 vCPUs (Intel Xeon)", "notes_on_the_results": {"notes": ["Its formation energy is from bcc V (space group Im-3m, ferromagnetic in the lowest state that our search found in r²SCAN0, unlike the real metal) and Cl₂ molecules."]}}]}, "without_a_value": [{"methods": ["AM05 in VASP"], "why": "It ran, and gave no value of this that we count. Its report says: Elemental Cl couldn't be calculated in AM05, so there is no formation energy."}, {"methods": ["OFR2 in VASP"], "why": "Our set-up doesn't run it."}, {"methods": ["AFQMC on cohesion"], "why": "Our set-up doesn't run it: As it's set up here, AFQMC walks closed shells at one k-point, so it takes only an insulator without moments, and this crystal isn't one."}, {"methods": ["diffusion Monte Carlo on cohesion"], "why": "Our set-up doesn't run it: As it's set up here, diffusion Monte Carlo takes only an insulator without moments, and this crystal isn't one."}, {"methods": ["the RPA on formation and cohesion"], "why": "Our set-up doesn't run it: For the magnetic cell of this crystal, with 16 atoms in 392 Å³, one of the RPA's runs could outlast the 20 hours on 32 vCPUs that a run is given here. The time also goes by a cell's electrons and its symmetry, and is longer for a metal, a magnet or a narrow gap, which take a finer k-mesh here."}], "notes_on_the_results": {"notes_on_several_methods": [{"methods": ["BLYP", "revPBE", "RPBE", "revTPSS"], "note": "Its relaxation moved far from the starting structure, so its bonding may differ from the real crystal's."}, {"methods": ["BLYP", "PBE", "revPBE", "RPBE", "revTPSS", "PBE+U", "HSE06"], "note": "Its layers, chains or molecules are all but unbound in this functional, so its volume probably depends on where the relaxation stopped."}]}}